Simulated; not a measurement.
{"formula": "IrGe", "space_group": "Pnma", "property": "formation and cohesive energy", "units": {"formation energy": "eV per atom", "cohesive energy": "eV per atom"}, "notes": ["A measured enthalpy of formation is usually for about 298 K, and from the elements in their standard states. It includes zero-point motion and the heat that the compound and its elements take up from 0 K, which a calculated formation energy leaves out.", "The measured volume is a single paper's, mostly at room temperature, and other papers' can differ from it by 1 or 2%.", "The starting structure is a measured one from the Crystallography Open Database, with 8 atoms in the primitive cell.", "A method without structure_from relaxed the crystal itself. Its time sums all of its runs on this crystal, with any search of magnetic orders. A method with structure_from starts from that ground state, whose runs its time leaves out, and so does one with relaxed_again_from, which then relaxes the crystal by its own method. Runs on elements and free atoms, which many crystals share, are mostly left out too. Machines differ, so like runs' times can differ severalfold. K-points are counted before symmetry."], "measured": [{"quantity": "enthalpy of formation", "value": -0.343, "conditions": "by direct synthesis calorimetry, taken here to be of the form with space group Pnma", "source": "quoted by Habanyama, thesis, 2004"}, {"quantity": "cohesive energy", "value": 5.72, "conditions": "as an enthalpy, which we made from the first enthalpy of formation above and the elements' measured enthalpies of atomisation at 298 K", "source": "for the elements, Li, A Compendium of Geochemistry, 2000, Table I-2, mostly from the NBS tables of 1982; Cox et al., CODATA Key Values for Thermodynamics, 1989", "remark": "Vibrations, and the free atoms' spin–orbit coupling, usually put such a value below the cohesive energy that is calculated without them, most of all with light or with heavy elements."}], "calculated": {"learned potentials": [{"method": "MACE-MPA-0 (a learned potential that was trained on PBE), at its own relaxed structure and not DFT's", "program": "UPET 0.3.1; MACE 0.3.16; ASE 3.30", "values": {"formation energy": -0.33}, "minus_measured": {"formation energy": 0.013}, "vCPU_hours": 0.23, "longest_run": "The learned potentials MACE-MPA-0, PET-MAD, PET-OMat and PET-OMATPES, relaxation in each (8 atoms): 37 s on 4 vCPUs (AMD EPYC)", "time_is_shared_with": ["PET-MAD", "PET-OMATPES", "PET-OMat"]}, {"method": "PET-MAD (a learned potential that was trained on r²SCAN), at its own relaxed structure and not DFT's", "program": "UPET 0.3.1; MACE 0.3.16; ASE 3.30", "values": {"formation energy": -0.333}, "minus_measured": {"formation energy": 0.01}, "vCPU_hours": 0.23, "longest_run": "The learned potentials MACE-MPA-0, PET-MAD, PET-OMat and PET-OMATPES, relaxation in each (8 atoms): 37 s on 4 vCPUs (AMD EPYC)", "time_is_shared_with": ["PET-OMATPES", "PET-OMat", "MACE-MPA-0"]}, {"method": "PET-OMat (a learned potential that was trained on PBE), at its own relaxed structure and not DFT's", "program": "UPET 0.3.1; MACE 0.3.16; ASE 3.30", "values": {"formation energy": -0.321}, "minus_measured": {"formation energy": 0.022}, "vCPU_hours": 0.23, "longest_run": "The learned potentials MACE-MPA-0, PET-MAD, PET-OMat and PET-OMATPES, relaxation in each (8 atoms): 37 s on 4 vCPUs (AMD EPYC)", "time_is_shared_with": ["PET-MAD", "PET-OMATPES", "MACE-MPA-0"]}, {"method": "PET-OMATPES (a learned potential that was trained on r²SCAN), at its own relaxed structure and not DFT's", "program": "UPET 0.3.1; MACE 0.3.16; ASE 3.30", "values": {"formation energy": -0.353}, "minus_measured": {"formation energy": -0.01}, "vCPU_hours": 0.23, "longest_run": "The learned potentials MACE-MPA-0, PET-MAD, PET-OMat and PET-OMATPES, relaxation in each (8 atoms): 37 s on 4 vCPUs (AMD EPYC)", "time_is_shared_with": ["PET-MAD", "PET-OMat", "MACE-MPA-0"]}], "the local density approximation": [{"method": "LDA", "program": "our DFT code", "notes": ["Its PAW files were made for PBE, and in tests two programs' LDA formation energies typically differed by 0.01 eV per atom, and by 0.02 in oxides."], "values": {"formation energy": -0.333}, "minus_measured": {"formation energy": 0.01}, "volume_above_measured_percent": -1.5, "vCPU_hours": 0.11, "longest_run": "Our DFT code, LDA relaxation (8 atoms, 320 k-points, 6 steps): 14 s on 4 vCPUs (AMD EPYC)"}], "GGAs": [{"method": "AM05", "program": "VASP 6.6.1", "values": {"formation energy": -0.318}, "minus_measured": {"formation energy": 0.025}, "volume_above_measured_percent": -0.5}, {"method": "BLYP", "program": "our DFT code", "values": {"formation energy": -0.243}, "minus_measured": {"formation energy": 0.1}, "volume_above_measured_percent": 12.1, "vCPU_hours": 0.082, "longest_run": "Our DFT code, BLYP relaxation (8 atoms, 320 k-points, 8 steps): 18 s on 4 vCPUs (AMD EPYC)"}, {"method": "PBE", "program": "VASP 6.6.1", "values": {"formation energy": -0.3}, "minus_measured": {"formation energy": 0.043}, "volume_above_measured_percent": 4.5}, {"method": "PBE", "program": "our DFT code", "values": {"formation energy": -0.299}, "minus_measured": {"formation energy": 0.044}, "volume_above_measured_percent": 4.2, "vCPU_hours": 0.073, "longest_run": "Our DFT code, PBE single point with band energies (8 atoms, 360 k-points, bands at 300 k-points): 15 s on 4 vCPUs (AMD EPYC)"}, {"method": "PBEsol", "program": "our DFT code", "values": {"formation energy": -0.331}, "minus_measured": {"formation energy": 0.012}, "volume_above_measured_percent": 0.3, "vCPU_hours": 0.08, "longest_run": "Our DFT code, PBEsol single point with band energies (8 atoms, 360 k-points, bands at 307 k-points): 16 s on 4 vCPUs (AMD EPYC)"}, {"method": "PBEsol", "program": "VASP 6.6.1", "values": {"formation energy": -0.324}, "minus_measured": {"formation energy": 0.019}, "volume_above_measured_percent": 0.4}, {"method": "revPBE", "program": "our DFT code", "values": {"formation energy": -0.289}, "minus_measured": {"formation energy": 0.054}, "volume_above_measured_percent": 5.4, "vCPU_hours": 0.082, "longest_run": "Our DFT code, revPBE relaxation (8 atoms, 320 k-points, 7 steps): 16 s on 4 vCPUs (AMD EPYC)"}, {"method": "RPBE", "program": "our DFT code", "values": {"formation energy": -0.285}, "minus_measured": {"formation energy": 0.058}, "volume_above_measured_percent": 5.9, "vCPU_hours": 0.079, "longest_run": "Our DFT code, RPBE relaxation (8 atoms, 320 k-points, 7 steps): 16 s on 4 vCPUs (AMD EPYC)"}], "GGAs with dispersion forces": [{"method": "BEEF-vdW", "program": "VASP 6.6.1", "values": {"formation energy": -0.27}, "minus_measured": {"formation energy": 0.073}, "volume_above_measured_percent": 5.4}, {"method": "optB86b-vdW", "program": "VASP 6.6.1", "values": {"formation energy": -0.298}, "minus_measured": {"formation energy": 0.045}, "volume_above_measured_percent": 2.5}, {"method": "optB88-vdW", "program": "VASP 6.6.1", "values": {"formation energy": -0.288}, "minus_measured": {"formation energy": 0.055}, "volume_above_measured_percent": 5.1}, {"method": "PBE+D3", "program": "our DFT code", "values": {"formation energy": -0.329}, "minus_measured": {"formation energy": 0.014}, "volume_above_measured_percent": 0.9, "vCPU_hours": 0.073, "longest_run": "Our DFT code, PBE+D3 single point with band energies (8 atoms, 360 k-points, bands at 307 k-points): 15 s on 4 vCPUs (AMD EPYC)"}, {"method": "rev-vdW-DF2", "program": "VASP 6.6.1", "values": {"formation energy": -0.284}, "minus_measured": {"formation energy": 0.059}, "volume_above_measured_percent": 2.9}, {"method": "revPBE+D3", "program": "our DFT code", "values": {"formation energy": -0.352}, "minus_measured": {"formation energy": -0.009}, "volume_above_measured_percent": -0.8, "vCPU_hours": 0.073, "longest_run": "Our DFT code, revPBE+D3 relaxation (8 atoms, 320 k-points, 7 steps): 15 s on 4 vCPUs (AMD EPYC)"}, {"method": "rVV10", "program": "VASP 6.6.1", "values": {"formation energy": -0.244}, "minus_measured": {"formation energy": 0.099}, "volume_above_measured_percent": 8.3}, {"method": "vdW-DF-cx", "program": "VASP 6.6.1", "values": {"formation energy": -0.31}, "minus_measured": {"formation energy": 0.033}, "volume_above_measured_percent": 0.9}, {"method": "vdW-DF2", "program": "VASP 6.6.1", "values": {"formation energy": -0.193}, "minus_measured": {"formation energy": 0.15}, "volume_above_measured_percent": 17.1}, {"method": "vdW-DF3-opt2", "program": "VASP 6.6.1", "values": {"formation energy": -0.284}, "minus_measured": {"formation energy": 0.059}, "volume_above_measured_percent": 2.6}, {"method": "BEEF-vdW, with its ensemble's spread", "program": "VASP 6.6.1", "relaxed_again_from": "r²SCAN", "uncertainty_of_the_calculation": {"formation energy": 0.07}, "values": {"formation energy": -0.27}, "minus_measured": {"formation energy": 0.073}}], "meta-GGAs": [{"method": "LAK", "program": "VASP 6.6.1", "values": {"formation energy": -0.329}, "minus_measured": {"formation energy": 0.014}, "volume_above_measured_percent": 5.1}, {"method": "MS2", "program": "VASP 6.6.1", "values": {"formation energy": -0.33}, "minus_measured": {"formation energy": 0.013}, "volume_above_measured_percent": -0.9}, {"method": "OFR2", "program": "VASP 6.6.1", "notes": ["In our tests this functional took one or more elements, which it isn't run on, to energies that seem too low by over 0.1 eV per atom. A compound could do the same."], "values": {"formation energy": -0.32}, "minus_measured": {"formation energy": 0.023}, "volume_above_measured_percent": 1.0}, {"method": "revTPSS", "program": "VASP 6.6.1", "notes": ["In our tests this functional took one or more elements, which it isn't run on, to energies that seem too low by over 0.1 eV per atom. A compound could do the same."], "values": {"formation energy": -0.325}, "minus_measured": {"formation energy": 0.018}, "volume_above_measured_percent": -0.7}, {"method": "r²SCAN", "program": "our DFT code", "values": {"formation energy": -0.335, "cohesive energy": 5.84}, "minus_measured": {"formation energy": 0.008, "cohesive energy": 0.12}, "volume_above_measured_percent": 1.7, "vCPU_hours": 0.22, "longest_run": "Our DFT code, r²SCAN relaxation (8 atoms, 672 k-points, 6 steps): 67 s on 4 vCPUs (Intel Xeon Platinum 8259CL)"}, {"method": "r²SCAN", "program": "VASP 6.6.1", "values": {"formation energy": -0.339, "cohesive energy": 5.82}, "minus_measured": {"formation energy": 0.004, "cohesive energy": 0.1}, "volume_above_measured_percent": 1.8}, {"method": "r²SCAN", "program": "ABINIT 10.8.3", "values": {"formation energy": -0.327}, "minus_measured": {"formation energy": 0.016}, "volume_above_measured_percent": 2.3}, {"method": "r²SCAN+D3", "program": "our DFT code", "values": {"formation energy": -0.347}, "minus_measured": {"formation energy": -0.004}, "volume_above_measured_percent": 0.2, "vCPU_hours": 0.15, "longest_run": "Our DFT code, r²SCAN+D3 single point (8 atoms, 672 k-points): 16 s on 4 vCPUs (AMD EPYC)"}, {"method": "r²SCAN+D4", "program": "our DFT code", "values": {"formation energy": -0.343}, "minus_measured": {"formation energy": 0.0}, "volume_above_measured_percent": 0.7, "vCPU_hours": 0.15, "longest_run": "Our DFT code, r²SCAN+D4 single point (8 atoms, 672 k-points): 15 s on 4 vCPUs (AMD EPYC)"}, {"method": "r²SCAN+rVV10", "program": "our DFT code", "values": {"formation energy": -0.334, "cohesive energy": 6.16}, "minus_measured": {"formation energy": 0.009, "cohesive energy": 0.44}, "volume_above_measured_percent": 0.5, "vCPU_hours": 0.22, "longest_run": "Our DFT code, r²SCAN+rVV10 single point with density of states (8 atoms, 192 k-points, 1,536-point k-mesh for the density of states): 17 s on 16 vCPUs (Intel Xeon)"}, {"method": "r²SCAN-L", "program": "VASP 6.6.1", "notes": ["In our tests this functional took one or more elements, which it isn't run on, to energies that seem too low by over 0.1 eV per atom. A compound could do the same."], "values": {"formation energy": -0.297}, "minus_measured": {"formation energy": 0.046}, "volume_above_measured_percent": 4.1}, {"method": "SCAN", "program": "VASP 6.6.1", "values": {"formation energy": -0.411}, "minus_measured": {"formation energy": -0.068}, "volume_above_measured_percent": -0.2}, {"method": "r²SCAN+rVV10, corrected for spin–orbit coupling", "program": "our DFT code", "structure_from": "r²SCAN+rVV10", "spin_orbit_shift_from": {"formation energy": "r²SCAN+rVV10+SOC in our DFT code", "cohesive energy": "r²SCAN+rVV10+SOC in our DFT code"}, "values": {"formation energy": -0.311}, "minus_measured": {"formation energy": 0.032}, "vCPU_hours": 0.2, "longest_run": "Our DFT code, r²SCAN+rVV10+SOC single point with density of states (8 atoms, 192 k-points, 1,536-point k-mesh for the density of states): 46 s on 16 vCPUs (Intel Xeon)"}, {"method": "r²SCAN, corrected for spin–orbit coupling", "program": "our DFT code", "structure_from": "r²SCAN", "spin_orbit_shift_from": {"formation energy": "r²SCAN+SOC in our DFT code", "cohesive energy": "r²SCAN+SOC in our DFT code"}, "values": {"formation energy": -0.311}, "minus_measured": {"formation energy": 0.032}, "vCPU_hours": 0.11, "longest_run": "Our DFT code, r²SCAN+SOC single point with density of states (8 atoms, 192 k-points, 1,536-point k-mesh for the density of states): 97 s on 4 vCPUs (Intel Xeon Platinum 8488C)"}], "hybrid functionals": [{"method": "B3LYP", "program": "our DFT code", "values": {"formation energy": -0.375}, "minus_measured": {"formation energy": -0.032}, "volume_above_measured_percent": 6.2, "vCPU_hours": 4.5, "longest_run": "Our DFT code, B3LYP relaxation (8 atoms, 108 k-points, 8 steps): 7.3 min on 16 vCPUs (Intel Xeon)"}, {"method": "HSE06", "program": "our DFT code", "values": {"formation energy": -0.449}, "minus_measured": {"formation energy": -0.106}, "volume_above_measured_percent": 0.1, "vCPU_hours": 3.2, "longest_run": "Our DFT code, HSE06 relaxation (8 atoms, 108 k-points, 6 steps): 6.2 min on 16 vCPUs (Intel Xeon)"}, {"method": "HSE06", "program": "VASP 6.6.1", "values": {"formation energy": -0.454}, "minus_measured": {"formation energy": -0.111}, "volume_above_measured_percent": 0.5}, {"method": "HSE06+D3", "program": "our DFT code", "values": {"formation energy": -0.485}, "minus_measured": {"formation energy": -0.142}, "volume_above_measured_percent": -4.2, "vCPU_hours": 4.3, "longest_run": "Our DFT code, HSE06+D3 relaxation (8 atoms, 108 k-points, 13 steps): 10 min on 16 vCPUs (Intel Xeon)"}, {"method": "HSEsol", "program": "our DFT code", "values": {"formation energy": -0.464}, "minus_measured": {"formation energy": -0.121}, "volume_above_measured_percent": -2.0, "vCPU_hours": 4.3, "longest_run": "Our DFT code, HSEsol relaxation (8 atoms, 108 k-points, 7 steps): 7.5 min on 16 vCPUs (Intel Xeon)"}, {"method": "PBE0", "program": "our DFT code", "values": {"formation energy": -0.469}, "minus_measured": {"formation energy": -0.126}, "volume_above_measured_percent": -0.1, "vCPU_hours": 2.6, "longest_run": "Our DFT code, PBE0 relaxation (8 atoms, 108 k-points, 7 steps): 3.7 min on 16 vCPUs (AMD EPYC)"}, {"method": "r²SCAN0", "program": "our DFT code", "values": {"formation energy": -0.498}, "minus_measured": {"formation energy": -0.155}, "volume_above_measured_percent": -1.0, "vCPU_hours": 3.9, "longest_run": "Our DFT code, r²SCAN0 relaxation (8 atoms, 108 k-points, 8 steps): 5.6 min on 16 vCPUs (Intel Xeon)"}, {"method": "r²SCANh", "program": "our DFT code", "values": {"formation energy": -0.4}, "minus_measured": {"formation energy": -0.057}, "volume_above_measured_percent": 0.5, "vCPU_hours": 2.7, "longest_run": "Our DFT code, r²SCANh relaxation (8 atoms, 108 k-points, 5 steps): 5.4 min on 16 vCPUs (Intel Xeon)"}, {"method": "HSE06, corrected for spin–orbit coupling", "program": "our DFT code", "structure_from": "HSE06", "spin_orbit_shift_from": {"formation energy": "r²SCAN+SOC in our DFT code"}, "values": {"formation energy": -0.425}, "minus_measured": {"formation energy": -0.082}, "vCPU_hours": 0.49, "longest_run": "Our DFT code, r²SCAN+SOC single point with density of states (8 atoms, 180 k-points, 1,440-point k-mesh for the density of states): 1.9 min on 16 vCPUs (Intel Xeon)"}], "the RPA": [{"method": "RPA", "program": "VASP 6.6.1", "structure_from": "r²SCAN", "uncertainty_of_the_calculation": {"formation energy": 0.03, "cohesive energy": 0.14}, "notes": ["The RPA's orbitals, r²SCAN's and not PBEsol's, were chosen here partly because they matched measured energies and volumes slightly better, in tests that may have included this crystal."], "values": {"formation energy": -0.32, "cohesive energy": 5.87}, "minus_measured": {"formation energy": 0.02, "cohesive energy": 0.15}}]}, "without_a_value": [{"methods": ["AFQMC on cohesion, on r²SCAN in our DFT code"], "why": "Our set-up doesn't run it: As it's set up here, AFQMC walks closed shells at one k-point, so it takes only an insulator without moments, and this crystal isn't one."}, {"methods": ["diffusion Monte Carlo on cohesion, on r²SCAN in our DFT code"], "why": "Our set-up doesn't run it: As it's set up here, diffusion Monte Carlo takes only an insulator without moments, and this crystal isn't one."}]}